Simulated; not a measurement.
{"formula": "K2ReH9", "space_group": "P-62m", "property": "cell", "units": {"volume": "Å³ per atom", "a": "Å", "c": "Å"}, "notes": ["The measured volume is a single paper's, mostly at room temperature, and other papers' can differ from it by 1 or 2%.", "A calculated cell leaves out zero-point and thermal expansion, unless its method names them.", "The starting structure is a measured one from the Crystallography Open Database, with 36 atoms in the primitive cell.", "A method without structure_from relaxed the crystal itself. Its time sums all of its runs on this crystal, with any search of magnetic orders. A method with structure_from starts from that ground state, whose runs its time leaves out, and so does one with relaxed_again_from, which then relaxes the crystal by its own method. Runs on elements and free atoms, which many crystals share, are mostly left out too. Machines differ, so like runs' times can differ severalfold. K-points are counted before symmetry."], "measured": [{"quantity": "volume", "value": 12.3, "conditions": "at an unlisted temperature", "source": "Bronger et al., Zeitschrift für anorganische und allgemeine Chemie 625, 1143, 1999; COD 1520899"}, {"quantity": "a", "value": 9.599, "conditions": "at an unlisted temperature", "source": "Bronger et al., Zeitschrift für anorganische und allgemeine Chemie 625, 1143, 1999; COD 1520899"}, {"quantity": "c", "value": 5.549, "conditions": "at an unlisted temperature", "source": "Bronger et al., Zeitschrift für anorganische und allgemeine Chemie 625, 1143, 1999; COD 1520899"}], "calculated": {"the local density approximation": [{"method": "LDA", "program": "our DFT code", "values": {"volume": 11.01, "a": 9.248, "c": 5.351}, "minus_measured": {"volume": -1.29, "a": -0.351, "c": -0.198}, "volume_above_measured_percent": -10.5, "vCPU_hours": 0.21, "longest_run": "Our DFT code, LDA single point (36 atoms, 45 k-points, spin-polarised): 23 s on 4 vCPUs (AMD EPYC)"}], "GGAs": [{"method": "BLYP", "program": "our DFT code", "values": {"volume": 13.12, "a": 9.757, "c": 5.728}, "minus_measured": {"volume": 0.82, "a": 0.158, "c": 0.179}, "volume_above_measured_percent": 6.6, "vCPU_hours": 0.26, "longest_run": "Our DFT code, BLYP relaxation (36 atoms, 36 k-points, 8 steps): 54 s on 4 vCPUs (AMD EPYC)"}, {"method": "PBE", "program": "VASP 6.6.1", "values": {"volume": 12.44, "a": 9.601, "c": 5.608}, "minus_measured": {"volume": 0.14, "a": 0.002, "c": 0.059}, "volume_above_measured_percent": 1.1}, {"method": "PBE", "program": "our DFT code", "values": {"volume": 12.48, "a": 9.614, "c": 5.611}, "minus_measured": {"volume": 0.18, "a": 0.015, "c": 0.062}, "volume_above_measured_percent": 1.4, "vCPU_hours": 0.23, "longest_run": "Our DFT code, PBE relaxation (36 atoms, 36 k-points, 7 steps): 44 s on 4 vCPUs (AMD EPYC)"}, {"method": "PBEsol", "program": "our DFT code", "values": {"volume": 11.77, "a": 9.444, "c": 5.487}, "minus_measured": {"volume": -0.53, "a": -0.155, "c": -0.062}, "volume_above_measured_percent": -4.3, "vCPU_hours": 0.23, "longest_run": "Our DFT code, PBEsol relaxation (36 atoms, 36 k-points, 5 steps): 35 s on 4 vCPUs (AMD EPYC)"}, {"method": "revPBE", "program": "our DFT code", "values": {"volume": 13.35, "a": 9.809, "c": 5.77}, "minus_measured": {"volume": 1.05, "a": 0.21, "c": 0.221}, "volume_above_measured_percent": 8.6, "vCPU_hours": 0.23, "longest_run": "Our DFT code, revPBE relaxation (36 atoms, 36 k-points, 7 steps): 50 s on 4 vCPUs (AMD EPYC)"}, {"method": "RPBE", "program": "our DFT code", "values": {"volume": 13.51, "a": 9.846, "c": 5.794}, "minus_measured": {"volume": 1.21, "a": 0.247, "c": 0.245}, "volume_above_measured_percent": 9.9, "vCPU_hours": 0.24, "longest_run": "Our DFT code, RPBE relaxation (36 atoms, 36 k-points, 7 steps): 48 s on 4 vCPUs (AMD EPYC)"}], "GGAs with dispersion forces": [{"method": "BEEF-vdW", "program": "VASP 6.6.1", "values": {"volume": 12.63, "a": 9.661, "c": 5.625}, "minus_measured": {"volume": 0.33, "a": 0.062, "c": 0.076}, "volume_above_measured_percent": 2.7}, {"method": "optB86b-vdW", "program": "VASP 6.6.1", "values": {"volume": 11.74, "a": 9.443, "c": 5.472}, "minus_measured": {"volume": -0.56, "a": -0.156, "c": -0.077}, "volume_above_measured_percent": -4.6}, {"method": "optB88-vdW", "program": "VASP 6.6.1", "values": {"volume": 11.76, "a": 9.444, "c": 5.481}, "minus_measured": {"volume": -0.54, "a": -0.155, "c": -0.068}, "volume_above_measured_percent": -4.4}, {"method": "PBE+D3", "program": "our DFT code", "values": {"volume": 11.62, "a": 9.41, "c": 5.453}, "minus_measured": {"volume": -0.68, "a": -0.189, "c": -0.096}, "volume_above_measured_percent": -5.6, "vCPU_hours": 0.24, "longest_run": "Our DFT code, PBE+D3 relaxation (36 atoms, 36 k-points, 6 steps): 47 s on 4 vCPUs (AMD EPYC)"}, {"method": "rev-vdW-DF2", "program": "VASP 6.6.1", "values": {"volume": 11.73, "a": 9.433, "c": 5.478}, "minus_measured": {"volume": -0.57, "a": -0.166, "c": -0.071}, "volume_above_measured_percent": -4.7}, {"method": "revPBE+D3", "program": "our DFT code", "values": {"volume": 11.63, "a": 9.414, "c": 5.453}, "minus_measured": {"volume": -0.67, "a": -0.185, "c": -0.096}, "volume_above_measured_percent": -5.5, "vCPU_hours": 0.23, "longest_run": "Our DFT code, revPBE+D3 relaxation (36 atoms, 36 k-points, 6 steps): 51 s on 4 vCPUs (AMD EPYC)"}, {"method": "rVV10", "program": "VASP 6.6.1", "values": {"volume": 11.75, "a": 9.449, "c": 5.47}, "minus_measured": {"volume": -0.55, "a": -0.15, "c": -0.079}, "volume_above_measured_percent": -4.5}, {"method": "vdW-DF-cx", "program": "VASP 6.6.1", "values": {"volume": 11.87, "a": 9.468, "c": 5.506}, "minus_measured": {"volume": -0.43, "a": -0.131, "c": -0.043}, "volume_above_measured_percent": -3.5}, {"method": "vdW-DF2", "program": "VASP 6.6.1", "values": {"volume": 12.38, "a": 9.612, "c": 5.57}, "minus_measured": {"volume": 0.08, "a": 0.013, "c": 0.021}, "volume_above_measured_percent": 0.6}, {"method": "vdW-DF3-opt2", "program": "VASP 6.6.1", "values": {"volume": 11.63, "a": 9.411, "c": 5.459}, "minus_measured": {"volume": -0.67, "a": -0.188, "c": -0.09}, "volume_above_measured_percent": -5.4}], "meta-GGAs": [{"method": "revTPSS", "program": "VASP 6.6.1", "values": {"volume": 12.08, "a": 9.531, "c": 5.529}, "minus_measured": {"volume": -0.22, "a": -0.068, "c": -0.02}, "volume_above_measured_percent": -1.8}, {"method": "r²SCAN", "program": "our DFT code", "values": {"volume": 11.99, "a": 9.508, "c": 5.516}, "minus_measured": {"volume": -0.31, "a": -0.091, "c": -0.033}, "volume_above_measured_percent": -2.5, "vCPU_hours": 0.28, "longest_run": "Our DFT code, r²SCAN single point (36 atoms, 36 k-points, spin-polarised): 37 s on 4 vCPUs (AMD EPYC)"}, {"method": "r²SCAN", "program": "VASP 6.6.1", "values": {"volume": 11.97, "a": 9.508, "c": 5.504}, "minus_measured": {"volume": -0.33, "a": -0.091, "c": -0.045}, "volume_above_measured_percent": -2.7}, {"method": "r²SCAN", "program": "ABINIT 10.8.3", "values": {"volume": 12.06, "a": 9.528, "c": 5.521}, "minus_measured": {"volume": -0.24, "a": -0.071, "c": -0.028}, "volume_above_measured_percent": -2.0}, {"method": "r²SCAN+D3", "program": "our DFT code", "values": {"volume": 11.61, "a": 9.419, "c": 5.439}, "minus_measured": {"volume": -0.69, "a": -0.18, "c": -0.11}, "volume_above_measured_percent": -5.6, "vCPU_hours": 0.29, "longest_run": "Our DFT code, r²SCAN+D3 single point (36 atoms, 36 k-points, spin-polarised): 49 s on 4 vCPUs (AMD EPYC)"}, {"method": "r²SCAN+D4", "program": "our DFT code", "values": {"volume": 11.76, "a": 9.452, "c": 5.472}, "minus_measured": {"volume": -0.54, "a": -0.147, "c": -0.077}, "volume_above_measured_percent": -4.4, "vCPU_hours": 0.29, "longest_run": "Our DFT code, r²SCAN+D4 single point (36 atoms, 36 k-points, spin-polarised): 50 s on 4 vCPUs (AMD EPYC)"}, {"method": "r²SCAN+rVV10", "program": "our DFT code", "values": {"volume": 11.64, "a": 9.429, "c": 5.443}, "minus_measured": {"volume": -0.66, "a": -0.17, "c": -0.106}, "volume_above_measured_percent": -5.4, "vCPU_hours": 0.25, "longest_run": "Our DFT code, r²SCAN+rVV10 single point with band energies (36 atoms, 45 k-points, bands at 23 k-points): 15 s on 16 vCPUs (Intel Xeon)"}], "hybrid functionals": [{"method": "B3LYP", "program": "our DFT code", "values": {"volume": 12.72, "a": 9.665, "c": 5.662}, "minus_measured": {"volume": 0.42, "a": 0.066, "c": 0.113}, "volume_above_measured_percent": 3.4, "vCPU_hours": 0.62, "longest_run": "Our DFT code, B3LYP single point with band energies (36 atoms, 16 k-points, bands at 4 k-points): 38 s on 16 vCPUs (AMD EPYC)"}, {"method": "HSE06", "program": "our DFT code", "values": {"volume": 12.24, "a": 9.551, "c": 5.579}, "minus_measured": {"volume": -0.06, "a": -0.048, "c": 0.03}, "volume_above_measured_percent": -0.5, "vCPU_hours": 0.89, "longest_run": "Our DFT code, HSE06 relaxation (36 atoms, 12 k-points, 5 steps): 64 s on 16 vCPUs (Intel Xeon)"}, {"method": "HSE06+D3", "program": "our DFT code", "values": {"volume": 11.23, "a": 9.319, "c": 5.378}, "minus_measured": {"volume": -1.07, "a": -0.28, "c": -0.171}, "volume_above_measured_percent": -8.7, "vCPU_hours": 0.72, "longest_run": "Our DFT code, HSE06 single point with band energies (36 atoms, 16 k-points, bands at 2 k-points): 33 s on 16 vCPUs (Intel Xeon)"}, {"method": "HSEsol", "program": "our DFT code", "values": {"volume": 11.74, "a": 9.43, "c": 5.488}, "minus_measured": {"volume": -0.56, "a": -0.169, "c": -0.061}, "volume_above_measured_percent": -4.6, "vCPU_hours": 0.9, "longest_run": "Our DFT code, HSEsol single point with band energies (36 atoms, 16 k-points, bands at 2 k-points): 71 s on 16 vCPUs (Intel Xeon)"}, {"method": "PBE0", "program": "our DFT code", "values": {"volume": 12.23, "a": 9.549, "c": 5.576}, "minus_measured": {"volume": -0.07, "a": -0.05, "c": 0.027}, "volume_above_measured_percent": -0.6, "vCPU_hours": 0.64, "longest_run": "Our DFT code, r²SCAN single point (36 atoms, 36 k-points, spin-polarised): 37 s on 4 vCPUs (AMD EPYC)"}, {"method": "r²SCAN0", "program": "our DFT code", "values": {"volume": 11.95, "a": 9.492, "c": 5.512}, "minus_measured": {"volume": -0.35, "a": -0.107, "c": -0.037}, "volume_above_measured_percent": -2.9, "vCPU_hours": 0.77, "longest_run": "Our DFT code, r²SCAN0 relaxation (36 atoms, 12 k-points, 5 steps): 45 s on 16 vCPUs (Intel Xeon)"}, {"method": "r²SCANh", "program": "our DFT code", "values": {"volume": 11.99, "a": 9.504, "c": 5.516}, "minus_measured": {"volume": -0.31, "a": -0.095, "c": -0.033}, "volume_above_measured_percent": -2.5, "vCPU_hours": 0.65, "longest_run": "Our DFT code, r²SCANh relaxation (36 atoms, 12 k-points, 4 steps): 39 s on 16 vCPUs (Intel Xeon)"}]}, "without_a_value": [{"methods": ["HSE06 in VASP"], "why": "Our set-up doesn't run it."}, {"methods": ["AM05 in VASP"], "why": "Our set-up doesn't run it."}, {"methods": ["LAK in VASP"], "why": "Our set-up doesn't run it."}, {"methods": ["PBEsol in VASP"], "why": "Our set-up doesn't run it."}, {"methods": ["SCAN in VASP"], "why": "Our set-up doesn't run it."}, {"methods": ["MS2 in VASP"], "why": "It gave no result. The electrons did not reach self-consistency."}, {"methods": ["r²SCAN-L in VASP"], "why": "Our set-up doesn't run it."}, {"methods": ["OFR2 in VASP"], "why": "Our set-up doesn't run it."}]}